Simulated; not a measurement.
{"formula": "GeO2", "space_group": "P3_121", "property": "cell", "units": {"volume": "Å³ per atom", "a": "Å", "c": "Å"}, "notes": ["The measured volume is a single paper's, mostly at room temperature, and other papers' can differ from it by 1 or 2%.", "A calculated cell leaves out zero-point and thermal expansion, unless its method names them.", "The starting structure is a measured one from the Crystallography Open Database, with 9 atoms in the primitive cell.", "A method without structure_from relaxed the crystal itself. Its time sums all of its runs on this crystal, with any search of magnetic orders. A method with structure_from starts from that ground state, whose runs its time leaves out, and so does one with relaxed_again_from, which then relaxes the crystal by its own method. Runs on elements and free atoms, which many crystals share, are mostly left out too. Machines differ, so like runs' times can differ severalfold. K-points are counted before symmetry."], "measured": [{"quantity": "volume", "value": 13.54, "conditions": "at 298 K", "source": "Lignie et al., Journal of Applied Crystallography, 2012; COD 2300365"}, {"quantity": "a", "value": 4.989, "conditions": "at 298 K", "source": "Lignie et al., Journal of Applied Crystallography, 2012; COD 2300365"}, {"quantity": "c", "value": 5.653, "conditions": "at 298 K", "source": "Lignie et al., Journal of Applied Crystallography, 2012; COD 2300365"}], "calculated": {"learned potentials": [{"method": "MACE-MPA-0 (a learned potential that was trained on PBE), at its own relaxed structure and not DFT's", "program": "UPET 0.3.1; MACE 0.3.16; ASE 3.30", "calculation": "a look by learned potentials", "values": {"volume": 14.37}, "minus_measured": {"volume": 0.83}, "vCPU_hours": 0.35, "longest_run": "The learned potentials MACE-MPA-0, PET-MAD, PET-OMat and PET-OMATPES, relaxation in each (36 atoms): 50 s on 4 vCPUs (AMD EPYC)", "time_is_shared_with": ["PET-MAD", "PET-OMATPES", "PET-OMat"]}, {"method": "PET-MAD (a learned potential that was trained on r²SCAN), at its own relaxed structure and not DFT's", "program": "UPET 0.3.1; MACE 0.3.16; ASE 3.30", "calculation": "a look by learned potentials", "values": {"volume": 13.68}, "minus_measured": {"volume": 0.14}, "vCPU_hours": 0.35, "longest_run": "The learned potentials MACE-MPA-0, PET-MAD, PET-OMat and PET-OMATPES, relaxation in each (36 atoms): 50 s on 4 vCPUs (AMD EPYC)", "time_is_shared_with": ["PET-OMATPES", "PET-OMat", "MACE-MPA-0"]}, {"method": "PET-OMat (a learned potential that was trained on PBE), at its own relaxed structure and not DFT's", "program": "UPET 0.3.1; MACE 0.3.16; ASE 3.30", "calculation": "a look by learned potentials", "values": {"volume": 14.39}, "minus_measured": {"volume": 0.85}, "vCPU_hours": 0.35, "longest_run": "The learned potentials MACE-MPA-0, PET-MAD, PET-OMat and PET-OMATPES, relaxation in each (36 atoms): 50 s on 4 vCPUs (AMD EPYC)", "time_is_shared_with": ["PET-MAD", "PET-OMATPES", "MACE-MPA-0"]}, {"method": "PET-OMATPES (a learned potential that was trained on r²SCAN), at its own relaxed structure and not DFT's", "program": "UPET 0.3.1; MACE 0.3.16; ASE 3.30", "calculation": "a look by learned potentials", "values": {"volume": 13.54}, "minus_measured": {"volume": 0.0}, "vCPU_hours": 0.35, "longest_run": "The learned potentials MACE-MPA-0, PET-MAD, PET-OMat and PET-OMATPES, relaxation in each (36 atoms): 50 s on 4 vCPUs (AMD EPYC)", "time_is_shared_with": ["PET-MAD", "PET-OMat", "MACE-MPA-0"]}], "the local density approximation": [{"method": "LDA", "program": "our DFT code", "values": {"volume": 12.92, "a": 4.889, "c": 5.616}, "minus_measured": {"volume": -0.62, "a": -0.1, "c": -0.037}, "volume_above_measured_percent": -4.6, "vCPU_hours": 0.032, "longest_run": "Our DFT code, LDA relaxation (9 atoms, 100 k-points, 7 steps): 7 s on 4 vCPUs (AMD EPYC)"}], "GGAs": [{"method": "AM05", "program": "VASP 6.6.1", "values": {"volume": 14.02, "a": 5.05, "c": 5.712}, "minus_measured": {"volume": 0.48, "a": 0.061, "c": 0.059}, "volume_above_measured_percent": 3.5}, {"method": "BLYP", "program": "our DFT code", "values": {"volume": 14.99, "a": 5.173, "c": 5.822}, "minus_measured": {"volume": 1.45, "a": 0.184, "c": 0.169}, "volume_above_measured_percent": 10.7, "vCPU_hours": 0.038, "longest_run": "Our DFT code, BLYP relaxation (9 atoms, 100 k-points, 7 steps): 8 s on 4 vCPUs (AMD EPYC)"}, {"method": "PBE", "program": "VASP 6.6.1", "values": {"volume": 14.38, "a": 5.091, "c": 5.766}, "minus_measured": {"volume": 0.84, "a": 0.102, "c": 0.113}, "volume_above_measured_percent": 6.2}, {"method": "PBE", "program": "our DFT code", "values": {"volume": 14.4, "a": 5.094, "c": 5.768}, "minus_measured": {"volume": 0.86, "a": 0.105, "c": 0.115}, "volume_above_measured_percent": 6.4, "vCPU_hours": 0.037, "longest_run": "Our DFT code, PBE single point with band energies (9 atoms, 100 k-points, bands at 78 k-points): 8 s on 4 vCPUs (AMD EPYC)"}, {"method": "PBEsol", "program": "our DFT code", "values": {"volume": 13.64, "a": 4.99, "c": 5.692}, "minus_measured": {"volume": 0.1, "a": 0.001, "c": 0.039}, "volume_above_measured_percent": 0.7, "vCPU_hours": 0.034, "longest_run": "Our DFT code, PBEsol relaxation (9 atoms, 100 k-points, 7 steps): 8 s on 4 vCPUs (AMD EPYC)"}, {"method": "PBEsol", "program": "VASP 6.6.1", "values": {"volume": 13.61, "a": 4.987, "c": 5.688}, "minus_measured": {"volume": 0.07, "a": -0.002, "c": 0.035}, "volume_above_measured_percent": 0.5}, {"method": "revPBE", "program": "our DFT code", "values": {"volume": 15.0, "a": 5.173, "c": 5.823}, "minus_measured": {"volume": 1.46, "a": 0.184, "c": 0.17}, "volume_above_measured_percent": 10.8, "vCPU_hours": 0.033, "longest_run": "Our DFT code, revPBE single point with band energies (9 atoms, 100 k-points, bands at 79 k-points): 8 s on 4 vCPUs (AMD EPYC)"}, {"method": "RPBE", "program": "our DFT code", "values": {"volume": 15.14, "a": 5.191, "c": 5.839}, "minus_measured": {"volume": 1.6, "a": 0.202, "c": 0.186}, "volume_above_measured_percent": 11.8, "vCPU_hours": 0.036, "longest_run": "Our DFT code, RPBE relaxation (9 atoms, 100 k-points, 7 steps): 8 s on 4 vCPUs (AMD EPYC)"}], "GGAs with dispersion forces": [{"method": "BEEF-vdW", "program": "VASP 6.6.1", "values": {"volume": 14.48, "a": 5.098, "c": 5.789}, "minus_measured": {"volume": 0.94, "a": 0.109, "c": 0.136}, "volume_above_measured_percent": 6.9}, {"method": "optB86b-vdW", "program": "VASP 6.6.1", "values": {"volume": 13.46, "a": 4.953, "c": 5.704}, "minus_measured": {"volume": -0.08, "a": -0.036, "c": 0.051}, "volume_above_measured_percent": -0.6}, {"method": "optB88-vdW", "program": "VASP 6.6.1", "values": {"volume": 13.59, "a": 4.969, "c": 5.72}, "minus_measured": {"volume": 0.05, "a": -0.02, "c": 0.067}, "volume_above_measured_percent": 0.4}, {"method": "PBE+D3", "program": "our DFT code", "values": {"volume": 13.73, "a": 4.993, "c": 5.724}, "minus_measured": {"volume": 0.19, "a": 0.004, "c": 0.071}, "volume_above_measured_percent": 1.4, "vCPU_hours": 0.037, "longest_run": "Our DFT code, PBE+D3 single point with band energies (9 atoms, 100 k-points, bands at 85 k-points): 8 s on 4 vCPUs (AMD EPYC)"}, {"method": "rev-vdW-DF2", "program": "VASP 6.6.1", "values": {"volume": 13.62, "a": 4.977, "c": 5.713}, "minus_measured": {"volume": 0.08, "a": -0.012, "c": 0.06}, "volume_above_measured_percent": 0.6}, {"method": "revPBE+D3", "program": "our DFT code", "values": {"volume": 13.63, "a": 4.974, "c": 5.727}, "minus_measured": {"volume": 0.09, "a": -0.015, "c": 0.074}, "volume_above_measured_percent": 0.7, "vCPU_hours": 0.04, "longest_run": "Our DFT code, revPBE+D3 relaxation (9 atoms, 100 k-points, 8 steps): 8 s on 4 vCPUs (AMD EPYC)"}, {"method": "rVV10", "program": "VASP 6.6.1", "values": {"volume": 13.75, "a": 4.984, "c": 5.75}, "minus_measured": {"volume": 0.21, "a": -0.005, "c": 0.097}, "volume_above_measured_percent": 1.5}, {"method": "vdW-DF-cx", "program": "VASP 6.6.1", "values": {"volume": 13.43, "a": 4.951, "c": 5.694}, "minus_measured": {"volume": -0.11, "a": -0.038, "c": 0.041}, "volume_above_measured_percent": -0.8}, {"method": "vdW-DF2", "program": "VASP 6.6.1", "values": {"volume": 14.59, "a": 5.096, "c": 5.838}, "minus_measured": {"volume": 1.05, "a": 0.107, "c": 0.185}, "volume_above_measured_percent": 7.7}, {"method": "vdW-DF3-opt2", "program": "VASP 6.6.1", "values": {"volume": 13.49, "a": 4.958, "c": 5.701}, "minus_measured": {"volume": -0.05, "a": -0.031, "c": 0.048}, "volume_above_measured_percent": -0.4}], "meta-GGAs": [{"method": "LAK", "program": "VASP 6.6.1", "values": {"volume": 13.83, "a": 5.023, "c": 5.696}, "minus_measured": {"volume": 0.29, "a": 0.034, "c": 0.043}, "volume_above_measured_percent": 2.1}, {"method": "MS2", "program": "VASP 6.6.1", "values": {"volume": 13.55, "a": 4.979, "c": 5.683}, "minus_measured": {"volume": 0.01, "a": -0.01, "c": 0.03}, "volume_above_measured_percent": 0.1}, {"method": "revTPSS", "program": "VASP 6.6.1", "values": {"volume": 14.11, "a": 5.047, "c": 5.758}, "minus_measured": {"volume": 0.57, "a": 0.058, "c": 0.105}, "volume_above_measured_percent": 4.2}, {"method": "r²SCAN", "program": "our DFT code", "values": {"volume": 13.59, "a": 4.988, "c": 5.676}, "minus_measured": {"volume": 0.05, "a": -0.001, "c": 0.023}, "volume_above_measured_percent": 0.4, "vCPU_hours": 0.071, "longest_run": "Our DFT code, r²SCAN single point (9 atoms, 448 k-points): 33 s on 4 vCPUs (AMD EPYC 7571)"}, {"method": "r²SCAN", "program": "VASP 6.6.1", "values": {"volume": 13.6, "a": 4.989, "c": 5.678}, "minus_measured": {"volume": 0.06, "a": 0.0, "c": 0.025}, "volume_above_measured_percent": 0.4}, {"method": "r²SCAN", "program": "ABINIT 10.8.3", "values": {"volume": 13.65, "a": 4.994, "c": 5.689}, "minus_measured": {"volume": 0.11, "a": 0.005, "c": 0.036}, "volume_above_measured_percent": 0.8}, {"method": "r²SCAN+D3", "program": "our DFT code", "values": {"volume": 13.32, "a": 4.946, "c": 5.656}, "minus_measured": {"volume": -0.22, "a": -0.043, "c": 0.003}, "volume_above_measured_percent": -1.6, "vCPU_hours": 0.048, "longest_run": "Our DFT code, r²SCAN+D3 relaxation (9 atoms, 100 k-points, 7 steps): 11 s on 4 vCPUs (AMD EPYC)"}, {"method": "r²SCAN+D4", "program": "our DFT code", "values": {"volume": 13.32, "a": 4.947, "c": 5.656}, "minus_measured": {"volume": -0.22, "a": -0.042, "c": 0.003}, "volume_above_measured_percent": -1.6, "vCPU_hours": 0.046, "longest_run": "Our DFT code, r²SCAN+D4 relaxation (9 atoms, 100 k-points, 7 steps): 11 s on 4 vCPUs (AMD EPYC)"}, {"method": "r²SCAN+rVV10", "program": "our DFT code", "values": {"volume": 13.18, "a": 4.924, "c": 5.65}, "minus_measured": {"volume": -0.36, "a": -0.065, "c": -0.003}, "volume_above_measured_percent": -2.6, "vCPU_hours": 0.047, "longest_run": "Our DFT code, r²SCAN+rVV10 relaxation (9 atoms, 100 k-points, 6 steps): 11 s on 4 vCPUs (AMD EPYC)"}, {"method": "SCAN", "program": "VASP 6.6.1", "values": {"volume": 13.46, "a": 4.968, "c": 5.668}, "minus_measured": {"volume": -0.08, "a": -0.021, "c": 0.015}, "volume_above_measured_percent": -0.6}], "hybrid functionals": [{"method": "B3LYP", "program": "our DFT code", "values": {"volume": 14.55, "a": 5.129, "c": 5.748}, "minus_measured": {"volume": 1.01, "a": 0.14, "c": 0.095}, "volume_above_measured_percent": 7.5, "vCPU_hours": 0.24, "longest_run": "Our DFT code, r²SCAN single point (9 atoms, 448 k-points): 33 s on 4 vCPUs (AMD EPYC 7571)"}, {"method": "HSE06", "program": "our DFT code", "values": {"volume": 14.08, "a": 5.067, "c": 5.699}, "minus_measured": {"volume": 0.54, "a": 0.078, "c": 0.046}, "volume_above_measured_percent": 4.0, "vCPU_hours": 0.24, "longest_run": "Our DFT code, r²SCAN single point (9 atoms, 448 k-points): 33 s on 4 vCPUs (AMD EPYC 7571)"}, {"method": "HSE06", "program": "VASP 6.6.1", "values": {"volume": 14.09, "a": 5.069, "c": 5.7}, "minus_measured": {"volume": 0.55, "a": 0.08, "c": 0.047}, "volume_above_measured_percent": 4.1}, {"method": "HSE06+D3", "program": "our DFT code", "values": {"volume": 13.39, "a": 4.963, "c": 5.651}, "minus_measured": {"volume": -0.15, "a": -0.026, "c": -0.002}, "volume_above_measured_percent": -1.1, "vCPU_hours": 0.22, "longest_run": "Our DFT code, HSE06 single point with band energies (9 atoms, 4×4×4 k-mesh, bands at 2 k-points): 20 s on 16 vCPUs (Intel Xeon)"}, {"method": "HSEsol", "program": "our DFT code", "values": {"volume": 13.55, "a": 4.997, "c": 5.641}, "minus_measured": {"volume": 0.01, "a": 0.008, "c": -0.012}, "volume_above_measured_percent": 0.1, "vCPU_hours": 0.49, "longest_run": "Our DFT code, HSEsol relaxation (9 atoms, 36 k-points, 5 steps): 72 s on 16 vCPUs (Intel Xeon)"}, {"method": "PBE0", "program": "our DFT code", "values": {"volume": 14.06, "a": 5.064, "c": 5.698}, "minus_measured": {"volume": 0.52, "a": 0.075, "c": 0.045}, "volume_above_measured_percent": 3.9, "vCPU_hours": 0.29, "longest_run": "Our DFT code, r²SCAN single point (9 atoms, 448 k-points): 33 s on 4 vCPUs (AMD EPYC 7571)"}, {"method": "r²SCAN0", "program": "our DFT code", "values": {"volume": 13.53, "a": 4.992, "c": 5.641}, "minus_measured": {"volume": -0.01, "a": 0.003, "c": -0.012}, "volume_above_measured_percent": -0.1, "vCPU_hours": 0.28, "longest_run": "Our DFT code, r²SCAN single point (9 atoms, 448 k-points): 33 s on 4 vCPUs (AMD EPYC 7571)"}, {"method": "r²SCANh", "program": "our DFT code", "values": {"volume": 13.56, "a": 4.99, "c": 5.66}, "minus_measured": {"volume": 0.02, "a": 0.001, "c": 0.007}, "volume_above_measured_percent": 0.2, "vCPU_hours": 0.23, "H100_GPU_hours": 0.0011, "longest_run": "Our DFT code, r²SCAN single point (9 atoms, 448 k-points): 33 s on 4 vCPUs (AMD EPYC 7571)"}]}, "without_a_value": [{"methods": ["r²SCAN-L in VASP"], "why": "Our set-up doesn't run it."}, {"methods": ["OFR2 in VASP"], "why": "Our set-up doesn't run it."}]}